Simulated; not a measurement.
{"formula": "Cu2CdSnSe4", "space_group": "I-42m", "property": "cell", "units": {"volume": "Å³ per atom", "a": "Å", "c": "Å"}, "notes": ["The measured volume is a single paper's, mostly at room temperature, and other papers' can differ from it by 1 or 2%.", "A calculated cell leaves out zero-point and thermal expansion, unless its method names them.", "The starting structure is a measured one from the Crystallography Open Database, with 8 atoms in the primitive cell.", "A method without structure_from relaxed the crystal itself. Its time sums all of its runs on this crystal, with any search of magnetic orders. A method with structure_from starts from that ground state, whose runs its time leaves out, and so does one with relaxed_again_from, which then relaxes the crystal by its own method. Runs on elements and free atoms, which many crystals share, are mostly left out too. Machines differ, so like runs' times can differ severalfold. K-points are counted before symmetry."], "measured": [{"quantity": "volume", "value": 24.26, "conditions": "at an unlisted temperature", "source": "Olekseyuk et al., Journal of Alloys and Compounds 340, 141, 2002; COD 1531985"}, {"quantity": "a", "value": 5.834, "conditions": "at an unlisted temperature", "source": "Olekseyuk et al., Journal of Alloys and Compounds 340, 141, 2002; COD 1531985"}, {"quantity": "c", "value": 11.404, "conditions": "at an unlisted temperature", "source": "Olekseyuk et al., Journal of Alloys and Compounds 340, 141, 2002; COD 1531985"}], "calculated": {"the local density approximation": [{"method": "LDA", "program": "our DFT code", "values": {"volume": 23.21, "a": 5.736, "c": 11.287}, "minus_measured": {"volume": -1.05, "a": -0.098, "c": -0.117}, "volume_above_measured_percent": -4.3, "vCPU_hours": 0.24, "longest_run": "Our DFT code, LDA single point with band energies (8 atoms, 245 k-points, bands at 105 k-points): 40 s on 4 vCPUs (Intel Xeon)"}], "GGAs": [{"method": "AM05", "program": "VASP 6.6.1", "values": {"volume": 24.22, "a": 5.819, "c": 11.446}, "minus_measured": {"volume": -0.04, "a": -0.015, "c": 0.042}, "volume_above_measured_percent": -0.2}, {"method": "BLYP", "program": "our DFT code", "values": {"volume": 27.14, "a": 6.044, "c": 11.885}, "minus_measured": {"volume": 2.88, "a": 0.21, "c": 0.481}, "volume_above_measured_percent": 11.9, "vCPU_hours": 0.36, "longest_run": "Our DFT code, BLYP single point with band energies (8 atoms, 200 k-points, bands at 301 k-points): 44 s on 16 vCPUs (Intel Xeon)"}, {"method": "PBE", "program": "VASP 6.6.1", "values": {"volume": 25.41, "a": 5.918, "c": 11.61}, "minus_measured": {"volume": 1.15, "a": 0.084, "c": 0.206}, "volume_above_measured_percent": 4.7}, {"method": "PBE", "program": "our DFT code", "values": {"volume": 25.38, "a": 5.916, "c": 11.601}, "minus_measured": {"volume": 1.12, "a": 0.082, "c": 0.197}, "volume_above_measured_percent": 4.6, "vCPU_hours": 0.2, "longest_run": "Our DFT code, PBE relaxation (8 atoms, 200 k-points, 5 steps): 28 s on 4 vCPUs (Intel Xeon)"}, {"method": "PBEsol", "program": "our DFT code", "values": {"volume": 24.0, "a": 5.806, "c": 11.392}, "minus_measured": {"volume": -0.26, "a": -0.028, "c": -0.012}, "volume_above_measured_percent": -1.1, "vCPU_hours": 0.34, "longest_run": "Our DFT code, PBEsol relaxation (8 atoms, 200 k-points, 5 steps): 45 s on 4 vCPUs (Intel Xeon)"}, {"method": "PBEsol", "program": "VASP 6.6.1", "values": {"volume": 24.02, "a": 5.804, "c": 11.407}, "minus_measured": {"volume": -0.24, "a": -0.03, "c": 0.003}, "volume_above_measured_percent": -1.0}, {"method": "revPBE", "program": "our DFT code", "values": {"volume": 26.12, "a": 5.972, "c": 11.716}, "minus_measured": {"volume": 1.86, "a": 0.138, "c": 0.312}, "volume_above_measured_percent": 7.7, "vCPU_hours": 0.28, "longest_run": "Our DFT code, revPBE relaxation (8 atoms, 200 k-points, 5 steps): 51 s on 4 vCPUs (Intel Xeon)"}, {"method": "RPBE", "program": "our DFT code", "values": {"volume": 26.42, "a": 5.995, "c": 11.763}, "minus_measured": {"volume": 2.16, "a": 0.161, "c": 0.359}, "volume_above_measured_percent": 8.9, "vCPU_hours": 0.29, "longest_run": "Our DFT code, RPBE relaxation (8 atoms, 200 k-points, 5 steps): 51 s on 4 vCPUs (Intel Xeon)"}], "GGAs with dispersion forces": [{"method": "BEEF-vdW", "program": "VASP 6.6.1", "values": {"volume": 26.12, "a": 5.974, "c": 11.711}, "minus_measured": {"volume": 1.86, "a": 0.14, "c": 0.307}, "volume_above_measured_percent": 7.7}, {"method": "optB86b-vdW", "program": "VASP 6.6.1", "values": {"volume": 24.79, "a": 5.87, "c": 11.509}, "minus_measured": {"volume": 0.53, "a": 0.036, "c": 0.105}, "volume_above_measured_percent": 2.2}, {"method": "optB88-vdW", "program": "VASP 6.6.1", "values": {"volume": 25.3, "a": 5.909, "c": 11.592}, "minus_measured": {"volume": 1.04, "a": 0.075, "c": 0.188}, "volume_above_measured_percent": 4.3}, {"method": "PBE+D3", "program": "our DFT code", "values": {"volume": 24.31, "a": 5.834, "c": 11.426}, "minus_measured": {"volume": 0.05, "a": 0.0, "c": 0.022}, "volume_above_measured_percent": 0.2, "vCPU_hours": 0.25, "longest_run": "Our DFT code, PBE+D3 single point with band energies (8 atoms, 245 k-points, bands at 105 k-points): 42 s on 4 vCPUs (Intel Xeon)"}, {"method": "rev-vdW-DF2", "program": "VASP 6.6.1", "values": {"volume": 24.9, "a": 5.878, "c": 11.53}, "minus_measured": {"volume": 0.64, "a": 0.044, "c": 0.126}, "volume_above_measured_percent": 2.6}, {"method": "revPBE+D3", "program": "our DFT code", "values": {"volume": 23.93, "a": 5.807, "c": 11.353}, "minus_measured": {"volume": -0.33, "a": -0.027, "c": -0.051}, "volume_above_measured_percent": -1.4, "vCPU_hours": 0.31, "longest_run": "Our DFT code, revPBE+D3 single point with band energies (8 atoms, 245 k-points, bands at 336 k-points): 30 s on 16 vCPUs (Intel Xeon)"}, {"method": "rVV10", "program": "VASP 6.6.1", "values": {"volume": 25.84, "a": 5.951, "c": 11.676}, "minus_measured": {"volume": 1.58, "a": 0.117, "c": 0.272}, "volume_above_measured_percent": 6.5}, {"method": "vdW-DF-cx", "program": "VASP 6.6.1", "values": {"volume": 24.36, "a": 5.837, "c": 11.441}, "minus_measured": {"volume": 0.1, "a": 0.003, "c": 0.037}, "volume_above_measured_percent": 0.4}, {"method": "vdW-DF2", "program": "VASP 6.6.1", "values": {"volume": 28.0, "a": 6.111, "c": 11.994}, "minus_measured": {"volume": 3.74, "a": 0.277, "c": 0.59}, "volume_above_measured_percent": 15.4}, {"method": "vdW-DF3-opt2", "program": "VASP 6.6.1", "values": {"volume": 24.75, "a": 5.866, "c": 11.508}, "minus_measured": {"volume": 0.49, "a": 0.032, "c": 0.104}, "volume_above_measured_percent": 2.0}], "meta-GGAs": [{"method": "LAK", "program": "VASP 6.6.1", "values": {"volume": 26.01, "a": 5.965, "c": 11.694}, "minus_measured": {"volume": 1.75, "a": 0.131, "c": 0.29}, "volume_above_measured_percent": 7.2}, {"method": "MS2", "program": "VASP 6.6.1", "values": {"volume": 24.44, "a": 5.836, "c": 11.482}, "minus_measured": {"volume": 0.18, "a": 0.002, "c": 0.078}, "volume_above_measured_percent": 0.8}, {"method": "OFR2", "program": "VASP 6.6.1", "values": {"volume": 24.01, "a": 5.806, "c": 11.394}, "minus_measured": {"volume": -0.25, "a": -0.028, "c": -0.01}, "volume_above_measured_percent": -1.0}, {"method": "r²SCAN", "program": "our DFT code", "values": {"volume": 24.55, "a": 5.853, "c": 11.467}, "minus_measured": {"volume": 0.29, "a": 0.019, "c": 0.063}, "volume_above_measured_percent": 1.2, "vCPU_hours": 0.39, "longest_run": "Our DFT code, r²SCAN single point with band energies (8 atoms, 245 k-points, bands at 105 k-points): 43 s on 4 vCPUs (Intel Xeon)"}, {"method": "r²SCAN", "program": "VASP 6.6.1", "values": {"volume": 24.53, "a": 5.848, "c": 11.473}, "minus_measured": {"volume": 0.27, "a": 0.014, "c": 0.069}, "volume_above_measured_percent": 1.1}, {"method": "r²SCAN", "program": "ABINIT 10.8.3", "values": {"volume": 24.58, "a": 5.854, "c": 11.48}, "minus_measured": {"volume": 0.32, "a": 0.02, "c": 0.076}, "volume_above_measured_percent": 1.3}, {"method": "r²SCAN+D3", "program": "our DFT code", "values": {"volume": 24.12, "a": 5.82, "c": 11.397}, "minus_measured": {"volume": -0.14, "a": -0.014, "c": -0.007}, "volume_above_measured_percent": -0.6, "vCPU_hours": 0.29, "longest_run": "Our DFT code, r²SCAN+D3 single point (8 atoms, 200 k-points, spin-polarised, light settings): 29 s on 4 vCPUs (Intel Xeon)"}, {"method": "r²SCAN+D4", "program": "our DFT code", "values": {"volume": 24.25, "a": 5.829, "c": 11.417}, "minus_measured": {"volume": -0.01, "a": -0.005, "c": 0.013}, "volume_above_measured_percent": -0.1, "vCPU_hours": 0.39, "longest_run": "Our DFT code, r²SCAN+D4 relaxation (8 atoms, 200 k-points, 5 steps): 59 s on 4 vCPUs (Intel Xeon)"}, {"method": "r²SCAN+rVV10", "program": "our DFT code", "values": {"volume": 24.18, "a": 5.824, "c": 11.403}, "minus_measured": {"volume": -0.08, "a": -0.01, "c": -0.001}, "volume_above_measured_percent": -0.3, "vCPU_hours": 0.47, "longest_run": "Our DFT code, r²SCAN+rVV10 single point (8 atoms, 200 k-points, spin-polarised, light settings): 32 s on 4 vCPUs (Intel Xeon)"}, {"method": "SCAN", "program": "VASP 6.6.1", "values": {"volume": 24.37, "a": 5.83, "c": 11.473}, "minus_measured": {"volume": 0.11, "a": -0.004, "c": 0.069}, "volume_above_measured_percent": 0.5}], "hybrid functionals": [{"method": "B3LYP", "program": "our DFT code", "values": {"volume": 26.2, "a": 5.979, "c": 11.728}, "minus_measured": {"volume": 1.94, "a": 0.145, "c": 0.324}, "volume_above_measured_percent": 8.0, "vCPU_hours": 3.5, "longest_run": "Our DFT code, B3LYP single point (8 atoms, 75 k-points): 2.4 min on 16 vCPUs (Intel Xeon)"}, {"method": "HSE06", "program": "our DFT code", "values": {"volume": 24.84, "a": 5.879, "c": 11.499}, "minus_measured": {"volume": 0.58, "a": 0.045, "c": 0.095}, "volume_above_measured_percent": 2.4, "vCPU_hours": 2.1, "longest_run": "Our DFT code, HSE06 single point (8 atoms, 75 k-points, spin-polarised): 1.9 min on 16 vCPUs (AMD EPYC)"}, {"method": "HSE06+D3", "program": "our DFT code", "values": {"volume": 23.66, "a": 5.79, "c": 11.295}, "minus_measured": {"volume": -0.6, "a": -0.044, "c": -0.109}, "volume_above_measured_percent": -2.5, "vCPU_hours": 2.7, "longest_run": "Our DFT code, HSE06+D3 single point (8 atoms, 75 k-points, spin-polarised): 1.9 min on 16 vCPUs (Intel Xeon)"}, {"method": "HSEsol", "program": "our DFT code", "values": {"volume": 23.91, "a": 5.806, "c": 11.348}, "minus_measured": {"volume": -0.35, "a": -0.028, "c": -0.056}, "volume_above_measured_percent": -1.4, "vCPU_hours": 3.4, "longest_run": "Our DFT code, HSEsol relaxation (8 atoms, 75 k-points, 5 steps): 2.8 min on 16 vCPUs (AMD EPYC)"}, {"method": "PBE0", "program": "our DFT code", "values": {"volume": 24.78, "a": 5.874, "c": 11.49}, "minus_measured": {"volume": 0.52, "a": 0.04, "c": 0.086}, "volume_above_measured_percent": 2.1, "vCPU_hours": 1.9, "longest_run": "Our DFT code, PBE0 single point (8 atoms, 75 k-points, spin-polarised): 1.9 min on 16 vCPUs (Intel Xeon)"}, {"method": "r²SCAN0", "program": "our DFT code", "values": {"volume": 24.42, "a": 5.847, "c": 11.428}, "minus_measured": {"volume": 0.16, "a": 0.013, "c": 0.024}, "volume_above_measured_percent": 0.7, "vCPU_hours": 2.1, "longest_run": "Our DFT code, r²SCAN0 single point (8 atoms, 75 k-points, spin-polarised): 2.8 min on 16 vCPUs (Intel Xeon)"}, {"method": "r²SCANh", "program": "our DFT code", "values": {"volume": 24.46, "a": 5.85, "c": 11.439}, "minus_measured": {"volume": 0.2, "a": 0.016, "c": 0.035}, "volume_above_measured_percent": 0.8, "vCPU_hours": 2.6, "longest_run": "Our DFT code, r²SCANh single point (8 atoms, 75 k-points): 2.0 min on 16 vCPUs (Intel Xeon)"}]}, "without_a_value": [{"methods": ["revTPSS in VASP"], "why": "Our set-up doesn't run it."}, {"methods": ["r²SCAN-L in VASP"], "why": "Our set-up doesn't run it."}]}